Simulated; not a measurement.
{"formula": "NaNO2", "space_group": "Imm2", "property": "permittivity and refractive index", "units": {}, "notes": ["An index that is measured with visible or near-infrared light lies above its long-wavelength limit, and the more so the nearer the light is to the gap.", "The starting structure is a measured one from the Crystallography Open Database, with 4 atoms in the primitive cell.", "A method without structure_from relaxed the crystal itself. Its time sums all of its runs on this crystal, with any search of magnetic orders. A method with structure_from starts from that ground state, whose runs its time leaves out, and so does one with relaxed_again_from, which then relaxes the crystal by its own method. Runs on elements and free atoms, which many crystals share, are mostly left out too. Machines differ, so like runs' times can differ severalfold. K-points are counted before symmetry."], "measured": [{"quantity": "refractive index along a", "value": 1.345, "conditions": "for light polarised along a, at room temperature, by minimum deviation, on a single crystal", "source": "Hirotsu et al., Journal of the Physical Society of Japan, 1968", "remark": "In this crystal's measurements, a, b and c should be those of about 3.50, 5.38 and 5.52 Å. They haven't been renamed to suit the calculated cell, which may name its axes otherwise, as may the papers."}, {"quantity": "refractive index along b", "value": 1.655, "conditions": "for light polarised along b, at room temperature, by minimum deviation, on a single crystal", "source": "Hirotsu et al., Journal of the Physical Society of Japan, 1968", "remark": "In this crystal's measurements, a, b and c should be those of about 3.50, 5.38 and 5.52 Å. They haven't been renamed to suit the calculated cell, which may name its axes otherwise, as may the papers."}, {"quantity": "refractive index along c", "value": 1.413, "conditions": "for light polarised along c, at room temperature, by minimum deviation, on a single crystal", "source": "Hirotsu et al., Journal of the Physical Society of Japan, 1968", "remark": "In this crystal's measurements, a, b and c should be those of about 3.50, 5.38 and 5.52 Å. They haven't been renamed to suit the calculated cell, which may name its axes otherwise, as may the papers."}], "calculated": {"the local density approximation": [{"method": "LDA, of the electrons alone, at long wavelengths", "program": "our DFT code", "structure_from": "LDA", "calculation": "the dielectric response", "qualified_as": {"refractive index": "where the measurement's wavelength isn't given"}, "values": {"refractive index": 1.55}, "details": {"refractive index": "a mean over directions, with 1.4 along a, 1.72 along b and 1.51 along c of the calculated Imm2 cell"}, "vCPU_hours": 0.06, "longest_run": "Our DFT code, LDA DFPT Γ-point phonons, permittivity and Born charges with their ground state (4 atoms, 320 k-points, 640-point k-mesh for the field's response in a reduced basis): 54 s on 4 vCPUs (Intel Xeon)"}], "GGAs": [{"method": "BLYP, of the electrons alone, at long wavelengths", "program": "our DFT code", "structure_from": "BLYP", "calculation": "the dielectric response", "qualified_as": {"refractive index": "where the measurement's wavelength isn't given"}, "values": {"refractive index": 1.47}, "details": {"refractive index": "a mean over directions, with 1.34 along a, 1.63 along b and 1.44 along c of the calculated Imm2 cell"}, "vCPU_hours": 0.057, "longest_run": "Our DFT code, BLYP DFPT Γ-point phonons, permittivity and Born charges with their ground state (4 atoms, 256 k-points, 512-point k-mesh for the field's response in a reduced basis): 51 s on 4 vCPUs (Intel Xeon)"}, {"method": "PBE, of the electrons alone, at long wavelengths", "program": "our DFT code", "structure_from": "PBE", "calculation": "the dielectric response", "qualified_as": {"refractive index": "where the measurement's wavelength isn't given"}, "values": {"refractive index": 1.48}, "details": {"refractive index": "a mean over directions, with 1.34 along a, 1.64 along b and 1.45 along c of the calculated Imm2 cell"}, "vCPU_hours": 0.066, "longest_run": "Our DFT code, PBE DFPT Γ-point phonons, permittivity and Born charges with their ground state (4 atoms, 256 k-points, 512-point k-mesh for the field's response in a reduced basis): 59 s on 4 vCPUs (Intel Xeon)"}, {"method": "PBEsol, of the electrons alone, at long wavelengths", "program": "our DFT code", "structure_from": "PBEsol", "calculation": "the dielectric response", "qualified_as": {"refractive index": "where the measurement's wavelength isn't given"}, "values": {"refractive index": 1.51}, "details": {"refractive index": "a mean over directions, with 1.36 along a, 1.67 along b and 1.47 along c of the calculated Imm2 cell"}, "vCPU_hours": 0.056, "longest_run": "Our DFT code, PBEsol DFPT Γ-point phonons, permittivity and Born charges with their ground state (4 atoms, 288 k-points, 768-point k-mesh for the field's response in a reduced basis): 50 s on 4 vCPUs (Intel Xeon)"}, {"method": "revPBE, of the electrons alone, at long wavelengths", "program": "our DFT code", "structure_from": "revPBE", "calculation": "the dielectric response", "qualified_as": {"refractive index": "where the measurement's wavelength isn't given"}, "values": {"refractive index": 1.45}, "details": {"refractive index": "a mean over directions, with 1.32 along a, 1.59 along b and 1.42 along c of the calculated Imm2 cell"}, "vCPU_hours": 0.041, "longest_run": "Our DFT code, revPBE DFPT Γ-point phonons, permittivity and Born charges with their ground state (4 atoms, 256 k-points, 512-point k-mesh for the field's response in a reduced basis): 37 s on 4 vCPUs (AMD EPYC)"}, {"method": "RPBE, of the electrons alone, at long wavelengths", "program": "our DFT code", "structure_from": "RPBE", "calculation": "the dielectric response", "qualified_as": {"refractive index": "where the measurement's wavelength isn't given"}, "values": {"refractive index": 1.44}, "details": {"refractive index": "a mean over directions, with 1.31 along a, 1.59 along b and 1.42 along c of the calculated Imm2 cell"}, "vCPU_hours": 0.041, "longest_run": "Our DFT code, RPBE DFPT Γ-point phonons, permittivity and Born charges with their ground state (4 atoms, 256 k-points, 512-point k-mesh for the field's response in a reduced basis): 37 s on 4 vCPUs (AMD EPYC)"}], "GGAs with dispersion forces": [{"method": "PBE+D3, of the electrons alone, at long wavelengths", "program": "our DFT code", "structure_from": "PBE+D3", "calculation": "the dielectric response", "qualified_as": {"refractive index": "where the measurement's wavelength isn't given"}, "values": {"refractive index": 1.5}, "details": {"refractive index": "a mean over directions, with 1.36 along a, 1.66 along b and 1.46 along c of the calculated Imm2 cell"}, "vCPU_hours": 0.063, "longest_run": "Our DFT code, PBE+D3 DFPT Γ-point phonons, permittivity and Born charges with their ground state (4 atoms, 288 k-points, 768-point k-mesh for the field's response in a reduced basis): 57 s on 4 vCPUs (Intel Xeon)"}, {"method": "revPBE+D3, of the electrons alone, at long wavelengths", "program": "our DFT code", "structure_from": "revPBE+D3", "calculation": "the dielectric response", "qualified_as": {"refractive index": "where the measurement's wavelength isn't given"}, "values": {"refractive index": 1.48}, "details": {"refractive index": "a mean over directions, with 1.34 along a, 1.64 along b and 1.44 along c of the calculated Imm2 cell"}, "vCPU_hours": 0.037, "longest_run": "Our DFT code, revPBE+D3 DFPT Γ-point phonons, permittivity and Born charges with their ground state (4 atoms, 256 k-points, 512-point k-mesh for the field's response in a reduced basis): 33 s on 4 vCPUs (AMD EPYC)"}], "meta-GGAs": [{"method": "r²SCAN+D3, of the electrons alone, at long wavelengths", "program": "our DFT code", "structure_from": "r²SCAN+D3", "calculation": "the dielectric response", "qualified_as": {"refractive index": "where the measurement's wavelength isn't given"}, "values": {"refractive index": 1.49}, "details": {"refractive index": "a mean over directions, with 1.35 along a, 1.65 along b and 1.45 along c of the calculated Imm2 cell"}, "vCPU_hours": 0.082, "longest_run": "Our DFT code, r²SCAN+D3 DFPT Γ-point phonons, permittivity and Born charges with their ground state (4 atoms, 180 k-points): 74 s on 4 vCPUs (Intel Xeon)"}, {"method": "r²SCAN, of the electrons alone, at long wavelengths", "program": "our DFT code", "structure_from": "r²SCAN", "calculation": "the dielectric response", "qualified_as": {"refractive index": "where the measurement's wavelength isn't given"}, "values": {"refractive index": 1.48}, "details": {"refractive index": "a mean over directions, with 1.35 along a, 1.64 along b and 1.44 along c of the calculated Imm2 cell"}, "vCPU_hours": 0.064, "longest_run": "Our DFT code, r²SCAN DFPT Γ-point phonons, permittivity and Born charges with their ground state (4 atoms, 180 k-points): 58 s on 4 vCPUs (AMD EPYC)"}, {"method": "r²SCAN, of the electrons alone, at long wavelengths", "program": "VASP 6.6.1", "structure_from": "r²SCAN", "calculation": "the dielectric response", "qualified_as": {"refractive index": "where the measurement's wavelength isn't given"}, "notes": ["VASP calculated the response to a field from finite fields, and the vibrations at Γ from displacements in r²SCAN, for the crystal as our DFT code relaxed it."], "values": {"refractive index": 1.48}, "details": {"refractive index": "a mean over directions, with 1.35 along a, 1.63 along b and 1.44 along c of the calculated Imm2 cell"}}, {"method": "r²SCAN, of the electrons alone, at long wavelengths", "program": "our DFT code", "structure_from": "r²SCAN+rVV10", "calculation": "the dielectric response", "qualified_as": {"refractive index": "where the measurement's wavelength isn't given"}, "values": {"refractive index": 1.49}, "details": {"refractive index": "a mean over directions, with 1.35 along a, 1.65 along b and 1.45 along c of the calculated Imm2 cell"}, "vCPU_hours": 0.71, "longest_run": "Our DFT code, r²SCAN+rVV10 finite-difference Γ-point phonons with their ground state (4 atoms, 288 k-points): 9.8 min on 4 vCPUs (Intel Xeon 6975P-C)"}, {"method": "r²SCAN, of the electrons alone, at long wavelengths", "program": "our DFT code", "structure_from": "r²SCAN+D4", "calculation": "the dielectric response", "qualified_as": {"refractive index": "where the measurement's wavelength isn't given"}, "values": {"refractive index": 1.48}, "details": {"refractive index": "a mean over directions, with 1.35 along a, 1.64 along b and 1.44 along c of the calculated Imm2 cell"}, "vCPU_hours": 0.16, "longest_run": "Our DFT code, r²SCAN+D4 finite-difference Γ-point phonons with their ground state (4 atoms, 180 k-points): 1.7 min on 4 vCPUs (AMD EPYC)"}], "hybrid functionals": [{"method": "B3LYP, of the electrons alone, at long wavelengths", "program": "our DFT code", "structure_from": "B3LYP", "calculation": "the dielectric response", "qualified_as": {"refractive index": "where the measurement's wavelength isn't given"}, "values": {"refractive index": 1.44}, "details": {"refractive index": "a mean over directions, with 1.32 along a, 1.59 along b and 1.4 along c of the calculated Imm2 cell"}, "vCPU_hours": 0.72, "longest_run": "Our DFT code, B3LYP DFPT Γ-point phonons with their ground state (4 atoms, 192 k-points): 2.2 min on 16 vCPUs (AMD EPYC)"}, {"method": "HSE06+D3, of the electrons alone, at long wavelengths", "program": "our DFT code", "structure_from": "HSE06+D3", "calculation": "the dielectric response", "qualified_as": {"refractive index": "where the measurement's wavelength isn't given"}, "values": {"refractive index": 1.46}, "details": {"refractive index": "a mean over directions, with 1.34 along a, 1.61 along b and 1.41 along c of the calculated Imm2 cell"}, "vCPU_hours": 5.1, "longest_run": "Our DFT code, HSE06 DFPT permittivity and Born charges with their ground state (4 atoms, 45 k-points, 160-point k-mesh for the field's response in a reduced basis, 4×4×4 k-mesh for the exact exchange in that response): 7.9 min on 32 vCPUs (Intel Xeon)"}, {"method": "HSE06, of the electrons alone, at long wavelengths", "program": "our DFT code", "structure_from": "HSE06", "calculation": "the dielectric response", "qualified_as": {"refractive index": "where the measurement's wavelength isn't given"}, "values": {"refractive index": 1.44}, "details": {"refractive index": "a mean over directions, with 1.32 along a, 1.59 along b and 1.4 along c of the calculated Imm2 cell"}, "vCPU_hours": 8.2, "longest_run": "Our DFT code, HSE06 DFPT permittivity and Born charges with their ground state (4 atoms, 45 k-points, 160-point k-mesh for the field's response in a reduced basis, 4×4×4 k-mesh for the exact exchange in that response): 13 min on 32 vCPUs (AMD EPYC)"}, {"method": "HSEsol, of the electrons alone, at long wavelengths", "program": "our DFT code", "structure_from": "HSEsol", "calculation": "the dielectric response", "qualified_as": {"refractive index": "where the measurement's wavelength isn't given"}, "values": {"refractive index": 1.46}, "details": {"refractive index": "a mean over directions, with 1.34 along a, 1.61 along b and 1.42 along c of the calculated Imm2 cell"}, "vCPU_hours": 4.0, "longest_run": "Our DFT code, HSEsol DFPT permittivity and Born charges with their ground state (4 atoms, 45 k-points, 160-point k-mesh for the field's response in a reduced basis, 4×4×4 k-mesh for the exact exchange in that response): 5.2 min on 32 vCPUs (AMD EPYC)"}, {"method": "PBE0, of the electrons alone, at long wavelengths", "program": "our DFT code", "structure_from": "PBE0", "calculation": "the dielectric response", "qualified_as": {"refractive index": "where the measurement's wavelength isn't given"}, "values": {"refractive index": 1.44}, "details": {"refractive index": "a mean over directions, with 1.32 along a, 1.58 along b and 1.4 along c of the calculated Imm2 cell"}, "vCPU_hours": 1.3, "longest_run": "Our DFT code, PBE0 DFPT Γ-point phonons with their ground state (4 atoms, 192 k-points): 3.4 min on 16 vCPUs (Intel Xeon)"}, {"method": "r²SCAN0, of the electrons alone, at long wavelengths", "program": "our DFT code", "structure_from": "r²SCAN0", "calculation": "the dielectric response", "qualified_as": {"refractive index": "where the measurement's wavelength isn't given"}, "values": {"refractive index": 1.44}, "details": {"refractive index": "a mean over directions, with 1.33 along a, 1.59 along b and 1.4 along c of the calculated Imm2 cell"}, "vCPU_hours": 1.1, "longest_run": "Our DFT code, r²SCAN0 DFPT Γ-point phonons with their ground state (4 atoms, 7×7×7 k-mesh): 3.4 min on 16 vCPUs (AMD EPYC)"}, {"method": "r²SCANh, of the electrons alone, at long wavelengths", "program": "our DFT code", "structure_from": "r²SCANh", "calculation": "the dielectric response", "qualified_as": {"refractive index": "where the measurement's wavelength isn't given"}, "values": {"refractive index": 1.46}, "details": {"refractive index": "a mean over directions, with 1.34 along a, 1.61 along b and 1.42 along c of the calculated Imm2 cell"}, "vCPU_hours": 1.1, "longest_run": "Our DFT code, r²SCANh DFPT Γ-point phonons with their ground state (4 atoms, 256 k-points): 2.1 min on 16 vCPUs (AMD EPYC)"}]}}